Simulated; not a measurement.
{"formula": "CaO", "space_group": "Fm-3m", "property": "formation and cohesive energy", "units": {"formation energy": "eV per atom", "cohesive energy": "eV per atom"}, "notes": ["A measured enthalpy of formation is usually for about 298 K, and from the elements in their standard states. It includes zero-point motion and the heat that the compound and its elements take up from 0 K, which a calculated formation energy leaves out.", "A measured cohesive energy includes spin–orbit coupling, which usually lowers it, and which matters only with heavier elements. Zero-point motion, which a calculated one leaves out, lowers it too, unless that has been taken out.", "The measured volume is a single paper's, mostly at room temperature, and other papers' can differ from it by 1 or 2%.", "The starting structure is a measured one from the Crystallography Open Database, with 2 atoms in the primitive cell.", "A method without structure_from relaxed the crystal itself. Its time sums all of its runs on this crystal, with any search of magnetic orders. A method with structure_from starts from that ground state, whose runs its time leaves out, and so does one with relaxed_again_from, which then relaxes the crystal by its own method. Runs on elements and free atoms, which many crystals share, are mostly left out too. Machines differ, so like runs' times can differ severalfold. K-points are counted before symmetry."], "measured": [{"quantity": "enthalpy of formation", "value": -3.29, "conditions": "at room temperature, taken here to be of the form with space group Fm-3m", "source": "quoted by Friedrich et al., arXiv:1811.08952, 2018"}, {"quantity": "cohesive energy", "value": 5.47, "conditions": "with the zero-point motion left in, extrapolated to 0 K, from enthalpies of formation and atomisation", "source": "assessed by Santana et al., arXiv:1608.06321, 2016"}], "calculated": {"learned potentials": [{"method": "MACE-MPA-0 (a learned potential that was trained on PBE), at its own relaxed structure and not DFT's", "program": "UPET 0.3.1; MACE 0.3.16; ASE 3.30", "values": {"formation energy": -2.918}, "minus_measured": {"formation energy": 0.372}, "vCPU_hours": 0.22, "longest_run": "The learned potentials MACE-MPA-0, PET-MAD, PET-OMat and PET-OMATPES, relaxation in each (28 atoms): 57 s on 4 vCPUs (AMD EPYC)", "time_is_shared_with": ["PET-MAD", "PET-OMATPES", "PET-OMat"]}, {"method": "PET-MAD (a learned potential that was trained on r²SCAN), at its own relaxed structure and not DFT's", "program": "UPET 0.3.1; MACE 0.3.16; ASE 3.30", "values": {"formation energy": -3.218}, "minus_measured": {"formation energy": 0.072}, "vCPU_hours": 0.22, "longest_run": "The learned potentials MACE-MPA-0, PET-MAD, PET-OMat and PET-OMATPES, relaxation in each (28 atoms): 57 s on 4 vCPUs (AMD EPYC)", "time_is_shared_with": ["PET-OMATPES", "PET-OMat", "MACE-MPA-0"]}, {"method": "PET-OMat (a learned potential that was trained on PBE), at its own relaxed structure and not DFT's", "program": "UPET 0.3.1; MACE 0.3.16; ASE 3.30", "values": {"formation energy": -2.954}, "minus_measured": {"formation energy": 0.336}, "vCPU_hours": 0.22, "longest_run": "The learned potentials MACE-MPA-0, PET-MAD, PET-OMat and PET-OMATPES, relaxation in each (28 atoms): 57 s on 4 vCPUs (AMD EPYC)", "time_is_shared_with": ["PET-MAD", "PET-OMATPES", "MACE-MPA-0"]}, {"method": "PET-OMATPES (a learned potential that was trained on r²SCAN), at its own relaxed structure and not DFT's", "program": "UPET 0.3.1; MACE 0.3.16; ASE 3.30", "values": {"formation energy": -3.204}, "minus_measured": {"formation energy": 0.086}, "vCPU_hours": 0.22, "longest_run": "The learned potentials MACE-MPA-0, PET-MAD, PET-OMat and PET-OMATPES, relaxation in each (28 atoms): 57 s on 4 vCPUs (AMD EPYC)", "time_is_shared_with": ["PET-MAD", "PET-OMat", "MACE-MPA-0"]}], "the local density approximation": [{"method": "LDA", "program": "our DFT code", "notes": ["Its PAW files were made for PBE, and in tests two programs' LDA formation energies typically differed by 0.01 eV per atom, and by 0.02 in oxides."], "values": {"formation energy": -3.341}, "minus_measured": {"formation energy": -0.051}, "volume_above_measured_percent": -6.3, "vCPU_hours": 0.0078, "longest_run": "Our DFT code, LDA single point with band energies (2 atoms, 7×7×7 k-mesh, bands at 6 k-points): 3 s on 4 vCPUs (Intel Xeon)"}], "GGAs": [{"method": "BLYP", "program": "our DFT code", "values": {"formation energy": -3.137}, "minus_measured": {"formation energy": 0.153}, "volume_above_measured_percent": 3.7, "vCPU_hours": 0.0078, "longest_run": "Our DFT code, BLYP single point (2 atoms, 7×7×7 k-mesh, spin-polarised): 3 s on 4 vCPUs (Intel Xeon)"}, {"method": "PBE", "program": "VASP 6.6.1", "values": {"formation energy": -2.955}, "minus_measured": {"formation energy": 0.335}, "volume_above_measured_percent": 1.0}, {"method": "PBE", "program": "our DFT code", "values": {"formation energy": -2.946}, "minus_measured": {"formation energy": 0.344}, "volume_above_measured_percent": 1.3, "vCPU_hours": 0.0056, "longest_run": "Our DFT code, PBE single point (2 atoms, 7×7×7 k-mesh, spin-polarised): 1 s on 4 vCPUs (Intel Xeon)"}, {"method": "PBEsol", "program": "our DFT code", "values": {"formation energy": -3.044}, "minus_measured": {"formation energy": 0.246}, "volume_above_measured_percent": -2.7, "vCPU_hours": 0.0089, "longest_run": "Our DFT code, PBEsol single point with band energies (2 atoms, 7×7×7 k-mesh, bands at 73 k-points): 3 s on 4 vCPUs (Intel Xeon)"}, {"method": "PBEsol", "program": "VASP 6.6.1", "values": {"formation energy": -3.057}, "minus_measured": {"formation energy": 0.233}, "volume_above_measured_percent": -2.6}, {"method": "revPBE", "program": "our DFT code", "values": {"formation energy": -2.781}, "minus_measured": {"formation energy": 0.509}, "volume_above_measured_percent": 4.0, "vCPU_hours": 0.0089, "longest_run": "Our DFT code, revPBE single point with band energies (2 atoms, 7×7×7 k-mesh, bands at 73 k-points): 3 s on 4 vCPUs (Intel Xeon)"}, {"method": "RPBE", "program": "our DFT code", "values": {"formation energy": -2.758}, "minus_measured": {"formation energy": 0.532}, "volume_above_measured_percent": 5.0, "vCPU_hours": 0.013, "longest_run": "Our DFT code, RPBE relaxation (2 atoms, 7×7×7 k-mesh, 5 steps): 4 s on 4 vCPUs (Intel Xeon)"}], "GGAs with dispersion forces": [{"method": "BEEF-vdW", "program": "VASP 6.6.1", "values": {"formation energy": -3.039}, "minus_measured": {"formation energy": 0.251}, "volume_above_measured_percent": 2.6}, {"method": "optB86b-vdW", "program": "VASP 6.6.1", "values": {"formation energy": -3.205}, "minus_measured": {"formation energy": 0.085}, "volume_above_measured_percent": -1.5}, {"method": "optB88-vdW", "program": "VASP 6.6.1", "values": {"formation energy": -3.313}, "minus_measured": {"formation energy": -0.023}, "volume_above_measured_percent": -1.0}, {"method": "PBE+D3", "program": "our DFT code", "values": {"formation energy": -3.099}, "minus_measured": {"formation energy": 0.191}, "volume_above_measured_percent": -1.7, "vCPU_hours": 0.0067, "longest_run": "Our DFT code, PBE+D3 single point (2 atoms, 7×7×7 k-mesh, spin-polarised): 1 s on 4 vCPUs (Intel Xeon)"}, {"method": "rev-vdW-DF2", "program": "VASP 6.6.1", "values": {"formation energy": -3.19}, "minus_measured": {"formation energy": 0.1}, "volume_above_measured_percent": -1.2}, {"method": "revPBE+D3", "program": "our DFT code", "values": {"formation energy": -3.068}, "minus_measured": {"formation energy": 0.222}, "volume_above_measured_percent": -1.8, "vCPU_hours": 0.011, "longest_run": "Our DFT code, revPBE+D3 single point with band energies (2 atoms, 7×7×7 k-mesh, bands at 73 k-points): 3 s on 4 vCPUs (Intel Xeon)"}, {"method": "rVV10", "program": "VASP 6.6.1", "values": {"formation energy": -3.221}, "minus_measured": {"formation energy": 0.069}, "volume_above_measured_percent": 0.7}, {"method": "vdW-DF-cx", "program": "VASP 6.6.1", "values": {"formation energy": -3.143}, "minus_measured": {"formation energy": 0.147}, "volume_above_measured_percent": -2.3}, {"method": "vdW-DF2", "program": "VASP 6.6.1", "values": {"formation energy": -3.382}, "minus_measured": {"formation energy": -0.092}, "volume_above_measured_percent": 4.2}, {"method": "vdW-DF3-opt2", "program": "VASP 6.6.1", "values": {"formation energy": -3.227}, "minus_measured": {"formation energy": 0.063}, "volume_above_measured_percent": -1.9}, {"method": "BEEF-vdW, with its ensemble's spread", "program": "VASP 6.6.1", "relaxed_again_from": "r²SCAN", "uncertainty_of_the_calculation": {"formation energy": 0.38}, "values": {"formation energy": -3.039}, "minus_measured": {"formation energy": 0.251}}], "meta-GGAs": [{"method": "LAK", "program": "VASP 6.6.1", "values": {"formation energy": -3.215}, "minus_measured": {"formation energy": 0.075}, "volume_above_measured_percent": 0.5}, {"method": "MS2", "program": "VASP 6.6.1", "values": {"formation energy": -3.023}, "minus_measured": {"formation energy": 0.267}, "volume_above_measured_percent": -0.9}, {"method": "revTPSS", "program": "VASP 6.6.1", "notes": ["In our tests this functional took one or more elements, which it isn't run on, to energies that seem too low by over 0.1 eV per atom. A compound could do the same."], "values": {"formation energy": -3.011}, "minus_measured": {"formation energy": 0.279}, "volume_above_measured_percent": -0.3}, {"method": "r²SCAN", "program": "our DFT code", "values": {"formation energy": -3.219, "cohesive energy": 5.68}, "minus_measured": {"formation energy": 0.071, "cohesive energy": 0.21}, "volume_above_measured_percent": -1.0, "vCPU_hours": 0.012, "longest_run": "Our DFT code, r²SCAN relaxation (2 atoms, 7×7×7 k-mesh, 4 steps): 6 s on 4 vCPUs (Intel Xeon)"}, {"method": "r²SCAN", "program": "VASP 6.6.1", "values": {"formation energy": -3.23, "cohesive energy": 5.68}, "minus_measured": {"formation energy": 0.06, "cohesive energy": 0.21}, "volume_above_measured_percent": -1.2}, {"method": "r²SCAN", "program": "ABINIT 10.8.3", "notes": ["With this program's PAW files, the formation energies of some oxides, nitrides and fluorides lay 0.04 to 0.07 eV per atom from another program's in tests."], "values": {"formation energy": -3.218}, "minus_measured": {"formation energy": 0.072}, "volume_above_measured_percent": -1.0}, {"method": "r²SCAN+D3", "program": "our DFT code", "values": {"formation energy": -3.297}, "minus_measured": {"formation energy": -0.007}, "volume_above_measured_percent": -2.3, "vCPU_hours": 0.016, "longest_run": "Our DFT code, r²SCAN+D3 single point (2 atoms, 7×7×7 k-mesh, spin-polarised): 4 s on 4 vCPUs (Intel Xeon)"}, {"method": "r²SCAN+D4", "program": "our DFT code", "values": {"formation energy": -3.253}, "minus_measured": {"formation energy": 0.037}, "volume_above_measured_percent": -1.7, "vCPU_hours": 0.016, "longest_run": "Our DFT code, r²SCAN+D4 relaxation (2 atoms, 7×7×7 k-mesh, 4 steps): 6 s on 4 vCPUs (Intel Xeon)"}, {"method": "r²SCAN+rVV10", "program": "our DFT code", "values": {"formation energy": -3.28, "cohesive energy": 5.81}, "minus_measured": {"formation energy": 0.01, "cohesive energy": 0.34}, "volume_above_measured_percent": -1.9, "vCPU_hours": 0.026, "longest_run": "Our DFT code, r²SCAN+rVV10 relaxation (2 atoms, 7×7×7 k-mesh, 4 steps): 11 s on 4 vCPUs (Intel Xeon)"}, {"method": "SCAN", "program": "VASP 6.6.1", "values": {"formation energy": -3.248}, "minus_measured": {"formation energy": 0.042}, "volume_above_measured_percent": -1.8}], "hybrid functionals": [{"method": "B3LYP", "program": "our DFT code", "values": {"formation energy": -3.242}, "minus_measured": {"formation energy": 0.048}, "volume_above_measured_percent": 1.3, "vCPU_hours": 0.048, "longest_run": "Our DFT code, r²SCAN relaxation (2 atoms, 7×7×7 k-mesh, 4 steps): 6 s on 4 vCPUs (Intel Xeon)"}, {"method": "HSE06", "program": "our DFT code", "values": {"formation energy": -2.999}, "minus_measured": {"formation energy": 0.291}, "volume_above_measured_percent": -0.8, "vCPU_hours": 0.032, "longest_run": "Our DFT code, r²SCAN relaxation (2 atoms, 7×7×7 k-mesh, 4 steps): 6 s on 4 vCPUs (Intel Xeon)"}, {"method": "HSE06", "program": "VASP 6.6.1", "values": {"formation energy": -3.008}, "minus_measured": {"formation energy": 0.282}, "volume_above_measured_percent": -1.0}, {"method": "HSE06+D3", "program": "our DFT code", "values": {"formation energy": -3.2}, "minus_measured": {"formation energy": 0.09}, "volume_above_measured_percent": -4.5, "vCPU_hours": 0.056, "longest_run": "Our DFT code, r²SCAN+rVV10 relaxation (2 atoms, 7×7×7 k-mesh, 4 steps): 11 s on 4 vCPUs (Intel Xeon)"}, {"method": "HSEsol", "program": "our DFT code", "values": {"formation energy": -3.104}, "minus_measured": {"formation energy": 0.186}, "volume_above_measured_percent": -3.6, "vCPU_hours": 0.058, "longest_run": "Our DFT code, r²SCAN relaxation (2 atoms, 7×7×7 k-mesh, 4 steps): 6 s on 4 vCPUs (Intel Xeon)"}, {"method": "PBE0", "program": "our DFT code", "values": {"formation energy": -3.025}, "minus_measured": {"formation energy": 0.265}, "volume_above_measured_percent": -0.8, "vCPU_hours": 0.057, "longest_run": "Our DFT code, r²SCAN relaxation (2 atoms, 7×7×7 k-mesh, 4 steps): 6 s on 4 vCPUs (Intel Xeon)"}, {"method": "r²SCAN0", "program": "our DFT code", "values": {"formation energy": -3.211}, "minus_measured": {"formation energy": 0.079}, "volume_above_measured_percent": -2.0, "vCPU_hours": 0.048, "longest_run": "Our DFT code, r²SCAN relaxation (2 atoms, 7×7×7 k-mesh, 4 steps): 6 s on 4 vCPUs (Intel Xeon)"}, {"method": "r²SCANh", "program": "our DFT code", "values": {"formation energy": -3.217}, "minus_measured": {"formation energy": 0.073}, "volume_above_measured_percent": -1.4, "vCPU_hours": 0.054, "longest_run": "Our DFT code, r²SCAN relaxation (2 atoms, 7×7×7 k-mesh, 4 steps): 6 s on 4 vCPUs (Intel Xeon)"}], "the RPA": [{"method": "RPA", "program": "VASP 6.6.1", "structure_from": "r²SCAN", "uncertainty_of_the_calculation": {"formation energy": 0.03, "cohesive energy": 0.05}, "notes": ["The RPA's orbitals, r²SCAN's and not PBEsol's, were chosen here partly because they matched measured energies and volumes slightly better, in tests that may have included this crystal."], "values": {"formation energy": -3.24, "cohesive energy": 5.24}, "minus_measured": {"formation energy": 0.05, "cohesive energy": -0.23}}], "quantum Monte Carlo and coupled clusters": [{"method": "AFQMC", "program": "Our DFT code; VASP 6.6.1", "structure_from": "r²SCAN", "uncertainty_of_the_calculation": {"cohesive energy": 0.06}, "notes": ["Our DFT code calculated the energy by auxiliary-field quantum Monte Carlo (AFQMC) for the structure that r²SCAN relaxed, in a supercell of 8 atoms at one k-point, with a basis made from PBEsol's orbitals. VASP carried it to the infinite crystal by the random-phase approximation (RPA) on Hartree–Fock orbitals."], "values": {"cohesive energy": 5.53}, "minus_measured": {"cohesive energy": 0.06}}, {"method": "diffusion Monte Carlo", "program": "QMCPACK 4.4.0; Quantum ESPRESSO 7.5", "structure_from": "r²SCAN", "uncertainty_of_the_calculation": {"cohesive energy": 0.09}, "values": {"cohesive energy": 5.53}, "minus_measured": {"cohesive energy": 0.06}}]}, "without_a_value": [{"methods": ["AM05 in VASP"], "why": "It ran, and gave no value of this that we count. Its report says: Elemental O couldn't be calculated in AM05, so there is no formation energy."}, {"methods": ["r²SCAN-L in VASP"], "why": "Our set-up doesn't run it."}, {"methods": ["OFR2 in VASP"], "why": "Our set-up doesn't run it."}]}